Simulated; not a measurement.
{"formula": "AgI", "space_group": "P6_3mc", "property": "stiffness", "units": {"bulk modulus": "GPa", "elastic constant C₁₁": "GPa", "elastic constant C₁₂": "GPa", "elastic constant C₄₄": "GPa"}, "notes": ["Crystals usually soften as they warm, so a modulus that is measured at room temperature tends to lie below the true one at 0 K.", "The starting structure is a measured one from the Crystallography Open Database, with 4 atoms in the primitive cell.", "A method without structure_from relaxed the crystal itself. Its time sums all of its runs on this crystal, with any search of magnetic orders. A method with structure_from starts from that ground state, whose runs its time leaves out, and so does one with relaxed_again_from, which then relaxes the crystal by its own method. Runs on elements and free atoms, which many crystals share, are mostly left out too. Machines differ, so like runs' times can differ severalfold. K-points are counted before symmetry."], "measured": [{"quantity": "bulk modulus", "value": 24, "conditions": "roughly, at room temperature", "source": "quoted by Varotsos, arXiv:1705.03747, 2017"}, {"quantity": "elastic constant C₁₁", "value": 29.3, "conditions": "at room temperature", "source": "quoted on the web site ucl.ac.uk"}, {"quantity": "elastic constant C₁₂", "value": 21.3, "conditions": "at room temperature", "source": "quoted on the web site ucl.ac.uk"}, {"quantity": "elastic constant C₄₄", "value": 3.73, "conditions": "at room temperature", "source": "quoted on the web site ucl.ac.uk"}], "calculated": {"the local density approximation": [{"method": "LDA", "program": "our DFT code", "structure_from": "LDA", "calculation": "small strains", "values": {"bulk modulus": 41.0, "elastic constant C₁₁": 50.8, "elastic constant C₁₂": 37.1, "elastic constant C₄₄": 6.0}, "minus_measured": {"bulk modulus": 17.0, "elastic constant C₁₁": 21.5, "elastic constant C₁₂": 15.8, "elastic constant C₄₄": 2.27}, "vCPU_hours": 0.056, "longest_run": "Our DFT code, LDA relaxation in a fixed cell for the elastic constants (4 atoms, 196 k-points, 3 steps): 15 s on 4 vCPUs (AMD EPYC)"}], "GGAs": [{"method": "AM05", "program": "VASP 6.6.1", "structure_from": "AM05", "calculation": "small strains", "values": {"bulk modulus": 29.7, "elastic constant C₁₁": 40.1, "elastic constant C₁₂": 26.1, "elastic constant C₄₄": 6.2}, "minus_measured": {"bulk modulus": 5.7, "elastic constant C₁₁": 10.8, "elastic constant C₁₂": 4.8, "elastic constant C₄₄": 2.47}}, {"method": "BLYP", "program": "our DFT code", "structure_from": "BLYP", "calculation": "small strains", "values": {"bulk modulus": 20.5, "elastic constant C₁₁": 29.1, "elastic constant C₁₂": 17.5, "elastic constant C₄₄": 5.3}, "minus_measured": {"bulk modulus": -3.5, "elastic constant C₁₁": -0.2, "elastic constant C₁₂": -3.8, "elastic constant C₄₄": 1.57}, "vCPU_hours": 0.089, "longest_run": "Our DFT code, BLYP relaxation in a fixed cell for the elastic constants (4 atoms, 144 k-points, 3 steps): 37 s on 4 vCPUs (Intel Xeon)"}, {"method": "PBE", "program": "our DFT code", "structure_from": "PBE", "calculation": "small strains", "values": {"bulk modulus": 25.9, "elastic constant C₁₁": 34.5, "elastic constant C₁₂": 22.9, "elastic constant C₄₄": 5.2}, "minus_measured": {"bulk modulus": 1.9, "elastic constant C₁₁": 5.2, "elastic constant C₁₂": 1.6, "elastic constant C₄₄": 1.47}, "vCPU_hours": 0.05, "longest_run": "Our DFT code, PBE relaxation in a fixed cell for the elastic constants (4 atoms, 144 k-points, 3 steps): 13 s on 4 vCPUs (AMD EPYC)"}, {"method": "PBEsol", "program": "our DFT code", "structure_from": "PBEsol", "calculation": "small strains", "values": {"bulk modulus": 34.0, "elastic constant C₁₁": 43.0, "elastic constant C₁₂": 30.6, "elastic constant C₄₄": 5.5}, "minus_measured": {"bulk modulus": 10.0, "elastic constant C₁₁": 13.7, "elastic constant C₁₂": 9.3, "elastic constant C₄₄": 1.77}, "vCPU_hours": 0.08, "longest_run": "Our DFT code, PBEsol relaxation in a fixed cell for the elastic constants (4 atoms, 196 k-points, 3 steps): 41 s on 4 vCPUs (Intel Xeon)"}, {"method": "revPBE", "program": "our DFT code", "structure_from": "revPBE", "calculation": "small strains", "values": {"bulk modulus": 20.7, "elastic constant C₁₁": 29.3, "elastic constant C₁₂": 17.9, "elastic constant C₄₄": 5.2}, "minus_measured": {"bulk modulus": -3.3, "elastic constant C₁₁": 0.0, "elastic constant C₁₂": -3.4, "elastic constant C₄₄": 1.47}, "vCPU_hours": 0.086, "longest_run": "Our DFT code, revPBE relaxation in a fixed cell for the elastic constants (4 atoms, 144 k-points, 3 steps): 37 s on 4 vCPUs (Intel Xeon)"}, {"method": "RPBE", "program": "our DFT code", "structure_from": "RPBE", "calculation": "small strains", "values": {"bulk modulus": 19.3, "elastic constant C₁₁": 27.7, "elastic constant C₁₂": 16.5, "elastic constant C₄₄": 5.1}, "minus_measured": {"bulk modulus": -4.7, "elastic constant C₁₁": -1.6, "elastic constant C₁₂": -4.8, "elastic constant C₄₄": 1.37}, "vCPU_hours": 0.047, "longest_run": "Our DFT code, RPBE relaxation in a fixed cell for the elastic constants (4 atoms, 144 k-points, 3 steps): 13 s on 4 vCPUs (AMD EPYC)"}], "GGAs with dispersion forces": [{"method": "BEEF-vdW", "program": "VASP 6.6.1", "structure_from": "BEEF-vdW", "calculation": "small strains", "values": {"bulk modulus": 21.2, "elastic constant C₁₁": 27.9, "elastic constant C₁₂": 18.9, "elastic constant C₄₄": 3.9}, "minus_measured": {"bulk modulus": -2.8, "elastic constant C₁₁": -1.4, "elastic constant C₁₂": -2.4, "elastic constant C₄₄": 0.17}}, {"method": "optB86b-vdW", "program": "VASP 6.6.1", "structure_from": "optB86b-vdW", "calculation": "small strains", "values": {"bulk modulus": 30.4, "elastic constant C₁₁": 36.2, "elastic constant C₁₂": 27.9, "elastic constant C₄₄": 3.7}, "minus_measured": {"bulk modulus": 6.4, "elastic constant C₁₁": 6.9, "elastic constant C₁₂": 6.6, "elastic constant C₄₄": -0.03}}, {"method": "PBE+D3", "program": "our DFT code", "structure_from": "PBE+D3", "calculation": "small strains", "values": {"bulk modulus": 31.3, "elastic constant C₁₁": 36.8, "elastic constant C₁₂": 29.1, "elastic constant C₄₄": 3.7}, "minus_measured": {"bulk modulus": 7.3, "elastic constant C₁₁": 7.5, "elastic constant C₁₂": 7.8, "elastic constant C₄₄": -0.03}, "vCPU_hours": 0.077, "longest_run": "Our DFT code, PBE+D3 relaxation in a fixed cell for the elastic constants (4 atoms, 196 k-points, 3 steps): 38 s on 4 vCPUs (Intel Xeon)"}, {"method": "rev-vdW-DF2", "program": "VASP 6.6.1", "structure_from": "rev-vdW-DF2", "calculation": "small strains", "values": {"bulk modulus": 29.8, "elastic constant C₁₁": 35.5, "elastic constant C₁₂": 28.0, "elastic constant C₄₄": 3.7}, "minus_measured": {"bulk modulus": 5.8, "elastic constant C₁₁": 6.2, "elastic constant C₁₂": 6.7, "elastic constant C₄₄": -0.03}}, {"method": "rVV10", "program": "VASP 6.6.1", "structure_from": "rVV10", "calculation": "small strains", "values": {"bulk modulus": 29.6, "elastic constant C₁₁": 34.8, "elastic constant C₁₂": 27.1, "elastic constant C₄₄": 3.3}, "minus_measured": {"bulk modulus": 5.6, "elastic constant C₁₁": 5.5, "elastic constant C₁₂": 5.8, "elastic constant C₄₄": -0.43}}, {"method": "vdW-DF-cx", "program": "VASP 6.6.1", "structure_from": "vdW-DF-cx", "calculation": "small strains", "values": {"bulk modulus": 31.5, "elastic constant C₁₁": 37.6, "elastic constant C₁₂": 29.5, "elastic constant C₄₄": 3.8}, "minus_measured": {"bulk modulus": 7.5, "elastic constant C₁₁": 8.3, "elastic constant C₁₂": 8.2, "elastic constant C₄₄": 0.07}}, {"method": "vdW-DF2", "program": "VASP 6.6.1", "structure_from": "vdW-DF2", "calculation": "small strains", "values": {"bulk modulus": 21.7, "elastic constant C₁₁": 26.7, "elastic constant C₁₂": 19.6, "elastic constant C₄₄": 3.2}, "minus_measured": {"bulk modulus": -2.3, "elastic constant C₁₁": -2.6, "elastic constant C₁₂": -1.7, "elastic constant C₄₄": -0.53}}, {"method": "vdW-DF3-opt2", "program": "VASP 6.6.1", "structure_from": "vdW-DF3-opt2", "calculation": "small strains", "values": {"bulk modulus": 30.7, "elastic constant C₁₁": 37.0, "elastic constant C₁₂": 28.1, "elastic constant C₄₄": 4.0}, "minus_measured": {"bulk modulus": 6.7, "elastic constant C₁₁": 7.7, "elastic constant C₁₂": 6.8, "elastic constant C₄₄": 0.27}}], "meta-GGAs": [{"method": "LAK", "program": "VASP 6.6.1", "structure_from": "LAK", "calculation": "small strains", "values": {"bulk modulus": 26.5, "elastic constant C₁₁": 33.7, "elastic constant C₁₂": 24.1, "elastic constant C₄₄": 4.7}, "minus_measured": {"bulk modulus": 2.5, "elastic constant C₁₁": 4.4, "elastic constant C₁₂": 2.8, "elastic constant C₄₄": 0.97}}, {"method": "MS2", "program": "VASP 6.6.1", "structure_from": "MS2", "calculation": "small strains", "values": {"bulk modulus": 29.2, "elastic constant C₁₁": 36.8, "elastic constant C₁₂": 26.6, "elastic constant C₄₄": 4.6}, "minus_measured": {"bulk modulus": 5.2, "elastic constant C₁₁": 7.5, "elastic constant C₁₂": 5.3, "elastic constant C₄₄": 0.87}}, {"method": "OFR2", "program": "VASP 6.6.1", "structure_from": "OFR2", "calculation": "small strains", "caution": "Some of these results are doubtful; see the notes after them.", "values": {"bulk modulus": 34.3, "elastic constant C₁₁": 39.1, "elastic constant C₁₂": 30.1, "elastic constant C₄₄": 4.1}, "minus_measured": {"bulk modulus": 10.3, "elastic constant C₁₁": 9.8, "elastic constant C₁₂": 8.8, "elastic constant C₄₄": 0.37}, "notes_on_the_results": {"notes": ["The constants are rough, as the different strains' results disagree by up to 3 GPa."]}}, {"method": "revTPSS", "program": "VASP 6.6.1", "structure_from": "revTPSS", "calculation": "small strains", "values": {"bulk modulus": 27.2, "elastic constant C₁₁": 34.1, "elastic constant C₁₂": 25.1, "elastic constant C₄₄": 4.1}, "minus_measured": {"bulk modulus": 3.2, "elastic constant C₁₁": 4.8, "elastic constant C₁₂": 3.8, "elastic constant C₄₄": 0.37}}, {"method": "r²SCAN", "program": "our DFT code", "structure_from": "r²SCAN", "calculation": "small strains", "values": {"bulk modulus": 29.0, "elastic constant C₁₁": 35.6, "elastic constant C₁₂": 26.5, "elastic constant C₄₄": 4.2}, "minus_measured": {"bulk modulus": 5.0, "elastic constant C₁₁": 6.3, "elastic constant C₁₂": 5.2, "elastic constant C₄₄": 0.47}, "vCPU_hours": 0.16, "longest_run": "Our DFT code, r²SCAN relaxation in a fixed cell for the elastic constants (4 atoms, 196 k-points, 3 steps): 66 s on 4 vCPUs (Intel Xeon)"}, {"method": "r²SCAN", "program": "VASP 6.6.1", "structure_from": "r²SCAN", "calculation": "small strains", "values": {"bulk modulus": 28.7, "elastic constant C₁₁": 35.2, "elastic constant C₁₂": 26.1, "elastic constant C₄₄": 4.1}, "minus_measured": {"bulk modulus": 4.7, "elastic constant C₁₁": 5.9, "elastic constant C₁₂": 4.8, "elastic constant C₄₄": 0.37}}, {"method": "r²SCAN+D3", "program": "our DFT code", "structure_from": "r²SCAN+D3", "calculation": "small strains", "values": {"bulk modulus": 31.3, "elastic constant C₁₁": 36.9, "elastic constant C₁₂": 29.2, "elastic constant C₄₄": 3.7}, "minus_measured": {"bulk modulus": 7.3, "elastic constant C₁₁": 7.6, "elastic constant C₁₂": 7.9, "elastic constant C₄₄": -0.03}, "vCPU_hours": 0.098, "longest_run": "Our DFT code, r²SCAN+D3 relaxation in a fixed cell for the elastic constants (4 atoms, 196 k-points, 3 steps): 28 s on 4 vCPUs (AMD EPYC)"}, {"method": "r²SCAN+D4", "program": "our DFT code", "structure_from": "r²SCAN+D4", "calculation": "small strains", "values": {"bulk modulus": 30.8, "elastic constant C₁₁": 36.7, "elastic constant C₁₂": 28.5, "elastic constant C₄₄": 3.8}, "minus_measured": {"bulk modulus": 6.8, "elastic constant C₁₁": 7.4, "elastic constant C₁₂": 7.2, "elastic constant C₄₄": 0.07}, "vCPU_hours": 0.099, "longest_run": "Our DFT code, r²SCAN+D4 relaxation in a fixed cell for the elastic constants (4 atoms, 196 k-points, 3 steps): 29 s on 4 vCPUs (AMD EPYC)"}, {"method": "r²SCAN+rVV10", "program": "our DFT code", "structure_from": "r²SCAN+rVV10", "calculation": "small strains", "values": {"bulk modulus": 32.1, "elastic constant C₁₁": 37.1, "elastic constant C₁₂": 30.0, "elastic constant C₄₄": 3.4}, "minus_measured": {"bulk modulus": 8.1, "elastic constant C₁₁": 7.8, "elastic constant C₁₂": 8.7, "elastic constant C₄₄": -0.33}, "vCPU_hours": 0.17, "longest_run": "Our DFT code, r²SCAN+rVV10 relaxation in a fixed cell for the elastic constants (4 atoms, 196 k-points, 3 steps): 20 s on 4 vCPUs (AMD EPYC)"}, {"method": "SCAN", "program": "VASP 6.6.1", "structure_from": "SCAN", "calculation": "small strains", "values": {"bulk modulus": 29.4, "elastic constant C₁₁": 35.3, "elastic constant C₁₂": 26.6, "elastic constant C₄₄": 3.9}, "minus_measured": {"bulk modulus": 5.4, "elastic constant C₁₁": 6.0, "elastic constant C₁₂": 5.3, "elastic constant C₄₄": 0.17}}], "hybrid functionals": [{"method": "B3LYP", "program": "our DFT code", "structure_from": "B3LYP", "calculation": "small strains in a hybrid", "notes": ["Our DFT code strained the relaxed crystal in B3LYP. Its stresses are corrected for a coarse k-mesh by runs of r²SCAN."], "values": {"bulk modulus": 21.9, "elastic constant C₁₁": 30.5, "elastic constant C₁₂": 18.6, "elastic constant C₄₄": 5.4}, "minus_measured": {"bulk modulus": -2.1, "elastic constant C₁₁": 1.2, "elastic constant C₁₂": -2.7, "elastic constant C₄₄": 1.67}, "vCPU_hours": 0.87, "longest_run": "Our DFT code, B3LYP relaxation in a fixed cell for the elastic constants (4 atoms, 48 k-points, 2 steps): 58 s on 16 vCPUs (AMD EPYC)"}, {"method": "HSE06", "program": "our DFT code", "structure_from": "HSE06", "calculation": "small strains in HSE06", "notes": ["Our DFT code strained the relaxed crystal in HSE06. Its stresses are corrected for a coarse k-mesh by runs of r²SCAN."], "values": {"bulk modulus": 25.6, "elastic constant C₁₁": 33.3, "elastic constant C₁₂": 22.6, "elastic constant C₄₄": 4.9}, "minus_measured": {"bulk modulus": 1.6, "elastic constant C₁₁": 4.0, "elastic constant C₁₂": 1.3, "elastic constant C₄₄": 1.17}, "vCPU_hours": 0.44, "longest_run": "Our DFT code, HSE06 relaxation in a fixed cell for the elastic constants (4 atoms, 48 k-points, 1 step): 29 s on 16 vCPUs (Intel Xeon)"}, {"method": "HSE06+D3", "program": "our DFT code", "structure_from": "HSE06+D3", "calculation": "small strains in HSE06", "notes": ["Our DFT code strained the relaxed crystal in HSE06+D3. Its stresses are corrected for a coarse k-mesh by runs of r²SCAN+rVV10."], "values": {"bulk modulus": 32.7, "elastic constant C₁₁": 37.4, "elastic constant C₁₂": 30.7, "elastic constant C₄₄": 3.4}, "minus_measured": {"bulk modulus": 8.7, "elastic constant C₁₁": 8.1, "elastic constant C₁₂": 9.4, "elastic constant C₄₄": -0.33}, "vCPU_hours": 1.2, "longest_run": "Our DFT code, HSE06+D3 relaxation in a fixed cell for the elastic constants (4 atoms, 48 k-points, 5 steps): 2.0 min on 16 vCPUs (Intel Xeon)"}, {"method": "HSEsol", "program": "our DFT code", "structure_from": "HSEsol", "calculation": "small strains in a hybrid", "notes": ["Our DFT code strained the relaxed crystal in HSEsol. Its stresses are corrected for a coarse k-mesh by runs of r²SCAN."], "values": {"bulk modulus": 31.4, "elastic constant C₁₁": 40.1, "elastic constant C₁₂": 27.8, "elastic constant C₄₄": 5.2}, "minus_measured": {"bulk modulus": 7.4, "elastic constant C₁₁": 10.8, "elastic constant C₁₂": 6.5, "elastic constant C₄₄": 1.47}, "vCPU_hours": 0.87, "longest_run": "Our DFT code, r²SCAN relaxation in a fixed cell for the elastic constants (4 atoms, 196 k-points, 3 steps): 67 s on 4 vCPUs (Intel Xeon)"}, {"method": "PBE0", "program": "our DFT code", "structure_from": "PBE0", "calculation": "small strains in a hybrid", "notes": ["Our DFT code strained the relaxed crystal in PBE0. Its stresses are corrected for a coarse k-mesh by runs of r²SCAN."], "values": {"bulk modulus": 25.9, "elastic constant C₁₁": 33.6, "elastic constant C₁₂": 23.0, "elastic constant C₄₄": 4.9}, "minus_measured": {"bulk modulus": 1.9, "elastic constant C₁₁": 4.3, "elastic constant C₁₂": 1.7, "elastic constant C₄₄": 1.17}, "vCPU_hours": 0.58, "longest_run": "Our DFT code, r²SCAN relaxation in a fixed cell for the elastic constants (4 atoms, 144 k-points, 3 steps): 52 s on 4 vCPUs (Intel Xeon)"}, {"method": "r²SCAN0", "program": "our DFT code", "structure_from": "r²SCAN0", "calculation": "small strains in a hybrid", "notes": ["Our DFT code strained the relaxed crystal in r²SCAN0. Its stresses are corrected for a coarse k-mesh by runs of r²SCAN."], "values": {"bulk modulus": 27.8, "elastic constant C₁₁": 34.5, "elastic constant C₁₂": 25.1, "elastic constant C₄₄": 4.4}, "minus_measured": {"bulk modulus": 3.8, "elastic constant C₁₁": 5.2, "elastic constant C₁₂": 3.8, "elastic constant C₄₄": 0.67}, "vCPU_hours": 0.98, "longest_run": "Our DFT code, r²SCAN0 relaxation in a fixed cell for the elastic constants (4 atoms, 48 k-points, 1 step): 69 s on 16 vCPUs (AMD EPYC)"}, {"method": "r²SCANh", "program": "our DFT code", "structure_from": "r²SCANh", "calculation": "small strains in a hybrid", "notes": ["Our DFT code strained the relaxed crystal in r²SCANh. Its stresses are corrected for a coarse k-mesh by runs of r²SCAN."], "values": {"bulk modulus": 28.2, "elastic constant C₁₁": 34.9, "elastic constant C₁₂": 25.6, "elastic constant C₄₄": 4.4}, "minus_measured": {"bulk modulus": 4.2, "elastic constant C₁₁": 5.6, "elastic constant C₁₂": 4.3, "elastic constant C₄₄": 0.67}, "vCPU_hours": 0.87, "longest_run": "Our DFT code, r²SCAN relaxation in a fixed cell for the elastic constants (4 atoms, 196 k-points, 3 steps): 65 s on 4 vCPUs (Intel Xeon)"}]}, "without_a_value": [{"methods": ["small strains, on revPBE+D3 in our DFT code"], "why": "It ran, and gave no value of this that we count. Its report says: Stiffness: a strain of about 1% moves atoms by up to 0.30 Å, too far for the stresses to be taken as linear in it, so there are no reliable elastic constants."}, {"methods": ["small strains, on optB88-vdW in VASP"], "why": "It ran, and gave no value of this that we count. Its report says: Stiffness: no reliable result. Two cells with opposite strains lie on average 0.04 meV per atom lower than they would if their stress were linear in the strain, so the stresses give no reliable elastic constants. That happens where the atoms are about to shift off their places, and any strain of that kind tips them."}]}